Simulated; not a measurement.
{"formula": "ZnS", "space_group": "P6_3mc", "property": "cell", "units": {"volume": "Å³ per atom", "a": "Å", "c": "Å"}, "notes": ["The measured volume is a single paper's, mostly at room temperature, and other papers' can differ from it by 1 or 2%.", "A calculated cell leaves out zero-point and thermal expansion, unless its method names them.", "The starting structure is a measured one from the Crystallography Open Database, with 4 atoms in the primitive cell.", "A method without structure_from relaxed the crystal itself. Its time sums all of its runs on this crystal, with any search of magnetic orders. A method with structure_from starts from that ground state, whose runs its time leaves out, and so does one with relaxed_again_from, which then relaxes the crystal by its own method. Runs on elements and free atoms, which many crystals share, are mostly left out too. Machines differ, so like runs' times can differ severalfold. K-points are counted before symmetry."], "measured": [{"quantity": "volume", "value": 19.81, "conditions": "at an unlisted temperature", "source": "Kisi and Elcombe, Acta Crystallographica C, 1989; COD 1100044"}, {"quantity": "a", "value": 3.823, "conditions": "at an unlisted temperature", "source": "Kisi and Elcombe, Acta Crystallographica C, 1989; COD 1100044"}, {"quantity": "c", "value": 6.261, "conditions": "at an unlisted temperature", "source": "Kisi and Elcombe, Acta Crystallographica C, 1989; COD 1100044"}], "calculated": {"the local density approximation": [{"method": "LDA", "program": "our DFT code", "values": {"volume": 18.58, "a": 3.739, "c": 6.141}, "minus_measured": {"volume": -1.23, "a": -0.084, "c": -0.12}, "volume_above_measured_percent": -6.2, "vCPU_hours": 0.059, "longest_run": "Our DFT code, LDA relaxation (4 atoms, 144 k-points, 4 steps): 29 s on 4 vCPUs (Intel Xeon)"}], "GGAs": [{"method": "AM05", "program": "VASP 6.6.1", "values": {"volume": 19.38, "a": 3.794, "c": 6.217}, "minus_measured": {"volume": -0.43, "a": -0.029, "c": -0.044}, "volume_above_measured_percent": -2.2}, {"method": "BLYP", "program": "our DFT code", "values": {"volume": 21.3, "a": 3.914, "c": 6.422}, "minus_measured": {"volume": 1.49, "a": 0.091, "c": 0.161}, "volume_above_measured_percent": 7.5, "vCPU_hours": 0.061, "longest_run": "Our DFT code, BLYP relaxation (4 atoms, 144 k-points, 6 steps): 29 s on 4 vCPUs (Intel Xeon)"}, {"method": "PBE", "program": "VASP 6.6.1", "values": {"volume": 20.25, "a": 3.85, "c": 6.31}, "minus_measured": {"volume": 0.44, "a": 0.027, "c": 0.049}, "volume_above_measured_percent": 2.2}, {"method": "PBE", "program": "our DFT code", "values": {"volume": 20.18, "a": 3.845, "c": 6.304}, "minus_measured": {"volume": 0.37, "a": 0.022, "c": 0.043}, "volume_above_measured_percent": 1.9, "vCPU_hours": 0.019, "longest_run": "Our DFT code, PBE relaxation (4 atoms, 144 k-points, 5 steps): 5 s on 4 vCPUs (Intel Xeon)"}, {"method": "PBEsol", "program": "our DFT code", "values": {"volume": 19.22, "a": 3.782, "c": 6.206}, "minus_measured": {"volume": -0.59, "a": -0.041, "c": -0.055}, "volume_above_measured_percent": -3.0, "vCPU_hours": 0.06, "longest_run": "Our DFT code, PBEsol relaxation (4 atoms, 144 k-points, 4 steps): 31 s on 4 vCPUs (Intel Xeon)"}, {"method": "PBEsol", "program": "VASP 6.6.1", "values": {"volume": 19.26, "a": 3.786, "c": 6.208}, "minus_measured": {"volume": -0.55, "a": -0.037, "c": -0.053}, "volume_above_measured_percent": -2.8}, {"method": "revPBE", "program": "our DFT code", "values": {"volume": 20.74, "a": 3.881, "c": 6.358}, "minus_measured": {"volume": 0.93, "a": 0.058, "c": 0.097}, "volume_above_measured_percent": 4.7, "vCPU_hours": 0.04, "longest_run": "Our DFT code, revPBE relaxation (4 atoms, 144 k-points, 5 steps): 13 s on 4 vCPUs (Intel Xeon)"}, {"method": "RPBE", "program": "our DFT code", "values": {"volume": 20.95, "a": 3.895, "c": 6.379}, "minus_measured": {"volume": 1.14, "a": 0.072, "c": 0.118}, "volume_above_measured_percent": 5.8, "vCPU_hours": 0.04, "longest_run": "Our DFT code, RPBE relaxation (4 atoms, 144 k-points, 5 steps): 13 s on 4 vCPUs (Intel Xeon)"}], "GGAs with dispersion forces": [{"method": "BEEF-vdW", "program": "VASP 6.6.1", "values": {"volume": 20.49, "a": 3.863, "c": 6.34}, "minus_measured": {"volume": 0.68, "a": 0.04, "c": 0.079}, "volume_above_measured_percent": 3.4}, {"method": "optB86b-vdW", "program": "VASP 6.6.1", "values": {"volume": 19.73, "a": 3.814, "c": 6.264}, "minus_measured": {"volume": -0.08, "a": -0.009, "c": 0.003}, "volume_above_measured_percent": -0.4}, {"method": "optB88-vdW", "program": "VASP 6.6.1", "values": {"volume": 20.06, "a": 3.835, "c": 6.3}, "minus_measured": {"volume": 0.25, "a": 0.012, "c": 0.039}, "volume_above_measured_percent": 1.3}, {"method": "PBE+D3", "program": "our DFT code", "values": {"volume": 19.44, "a": 3.795, "c": 6.233}, "minus_measured": {"volume": -0.37, "a": -0.028, "c": -0.028}, "volume_above_measured_percent": -1.9, "vCPU_hours": 0.024, "longest_run": "Our DFT code, PBE+D3 relaxation (4 atoms, 144 k-points, 4 steps): 6 s on 4 vCPUs (Intel Xeon)"}, {"method": "rev-vdW-DF2", "program": "VASP 6.6.1", "values": {"volume": 19.8, "a": 3.819, "c": 6.272}, "minus_measured": {"volume": -0.01, "a": -0.004, "c": 0.011}, "volume_above_measured_percent": 0.0}, {"method": "revPBE+D3", "program": "our DFT code", "values": {"volume": 19.18, "a": 3.777, "c": 6.212}, "minus_measured": {"volume": -0.63, "a": -0.046, "c": -0.049}, "volume_above_measured_percent": -3.2, "vCPU_hours": 0.033, "longest_run": "Our DFT code, revPBE+D3 single point (4 atoms, 144 k-points, spin-polarised): 9 s on 4 vCPUs (Intel Xeon)"}, {"method": "rVV10", "program": "VASP 6.6.1", "values": {"volume": 20.34, "a": 3.852, "c": 6.33}, "minus_measured": {"volume": 0.53, "a": 0.029, "c": 0.069}, "volume_above_measured_percent": 2.7}, {"method": "vdW-DF-cx", "program": "VASP 6.6.1", "values": {"volume": 19.44, "a": 3.796, "c": 6.233}, "minus_measured": {"volume": -0.37, "a": -0.027, "c": -0.028}, "volume_above_measured_percent": -1.9}, {"method": "vdW-DF2", "program": "VASP 6.6.1", "values": {"volume": 21.69, "a": 3.935, "c": 6.469}, "minus_measured": {"volume": 1.88, "a": 0.112, "c": 0.208}, "volume_above_measured_percent": 9.5}, {"method": "vdW-DF3-opt2", "program": "VASP 6.6.1", "values": {"volume": 19.69, "a": 3.811, "c": 6.261}, "minus_measured": {"volume": -0.12, "a": -0.012, "c": 0.0}, "volume_above_measured_percent": -0.6}], "meta-GGAs": [{"method": "LAK", "program": "VASP 6.6.1", "values": {"volume": 20.37, "a": 3.853, "c": 6.335}, "minus_measured": {"volume": 0.56, "a": 0.03, "c": 0.074}, "volume_above_measured_percent": 2.8}, {"method": "MS2", "program": "VASP 6.6.1", "values": {"volume": 19.49, "a": 3.801, "c": 6.232}, "minus_measured": {"volume": -0.32, "a": -0.022, "c": -0.029}, "volume_above_measured_percent": -1.6}, {"method": "OFR2", "program": "VASP 6.6.1", "values": {"volume": 19.29, "a": 3.787, "c": 6.214}, "minus_measured": {"volume": -0.52, "a": -0.036, "c": -0.047}, "volume_above_measured_percent": -2.6}, {"method": "revTPSS", "program": "VASP 6.6.1", "values": {"volume": 19.83, "a": 3.825, "c": 6.259}, "minus_measured": {"volume": 0.02, "a": 0.002, "c": -0.002}, "volume_above_measured_percent": 0.1}, {"method": "r²SCAN", "program": "our DFT code", "values": {"volume": 19.59, "a": 3.806, "c": 6.245}, "minus_measured": {"volume": -0.22, "a": -0.017, "c": -0.016}, "volume_above_measured_percent": -1.1, "vCPU_hours": 0.026, "longest_run": "Our DFT code, r²SCAN single point (4 atoms, 144 k-points, spin-polarised): 7 s on 4 vCPUs (Intel Xeon)"}, {"method": "r²SCAN", "program": "VASP 6.6.1", "values": {"volume": 19.6, "a": 3.807, "c": 6.244}, "minus_measured": {"volume": -0.21, "a": -0.016, "c": -0.017}, "volume_above_measured_percent": -1.1}, {"method": "r²SCAN", "program": "ABINIT 10.8.3", "values": {"volume": 19.62, "a": 3.809, "c": 6.248}, "minus_measured": {"volume": -0.19, "a": -0.014, "c": -0.013}, "volume_above_measured_percent": -1.0}, {"method": "r²SCAN+D3", "program": "our DFT code", "values": {"volume": 19.29, "a": 3.786, "c": 6.214}, "minus_measured": {"volume": -0.52, "a": -0.037, "c": -0.047}, "volume_above_measured_percent": -2.7, "vCPU_hours": 0.063, "longest_run": "Our DFT code, r²SCAN+D3 relaxation (4 atoms, 144 k-points, 4 steps): 16 s on 4 vCPUs (Intel Xeon)"}, {"method": "r²SCAN+D4", "program": "our DFT code", "values": {"volume": 19.37, "a": 3.792, "c": 6.222}, "minus_measured": {"volume": -0.44, "a": -0.031, "c": -0.039}, "volume_above_measured_percent": -2.2, "vCPU_hours": 0.11, "longest_run": "Our DFT code, r²SCAN+D4 relaxation (4 atoms, 144 k-points, 4 steps): 47 s on 4 vCPUs (Intel Xeon)"}, {"method": "r²SCAN+rVV10", "program": "our DFT code", "values": {"volume": 19.36, "a": 3.791, "c": 6.223}, "minus_measured": {"volume": -0.45, "a": -0.032, "c": -0.038}, "volume_above_measured_percent": -2.3, "vCPU_hours": 0.11, "longest_run": "Our DFT code, r²SCAN+rVV10 relaxation (4 atoms, 144 k-points, 4 steps): 47 s on 4 vCPUs (Intel Xeon)"}, {"method": "r²SCAN-L", "program": "VASP 6.6.1", "values": {"volume": 19.67, "a": 3.812, "c": 6.252}, "minus_measured": {"volume": -0.14, "a": -0.011, "c": -0.009}, "volume_above_measured_percent": -0.7}, {"method": "SCAN", "program": "VASP 6.6.1", "values": {"volume": 19.41, "a": 3.794, "c": 6.227}, "minus_measured": {"volume": -0.4, "a": -0.029, "c": -0.034}, "volume_above_measured_percent": -2.0}], "hybrid functionals": [{"method": "B3LYP", "program": "our DFT code", "values": {"volume": 20.78, "a": 3.883, "c": 6.364}, "minus_measured": {"volume": 0.97, "a": 0.06, "c": 0.103}, "volume_above_measured_percent": 4.9, "vCPU_hours": 0.15, "longest_run": "Our DFT code, B3LYP relaxation (4 atoms, 75 k-points, 5 steps): 20 s on 16 vCPUs (Intel Xeon)"}, {"method": "HSE06", "program": "our DFT code", "values": {"volume": 19.98, "a": 3.835, "c": 6.276}, "minus_measured": {"volume": 0.17, "a": 0.012, "c": 0.015}, "volume_above_measured_percent": 0.9, "vCPU_hours": 0.51, "longest_run": "Our DFT code, HSE06 relaxation (4 atoms, 75 k-points, 4 steps): 84 s on 16 vCPUs (Intel Xeon)"}, {"method": "HSE06", "program": "VASP 6.6.1", "values": {"volume": 19.97, "a": 3.833, "c": 6.277}, "minus_measured": {"volume": 0.16, "a": 0.01, "c": 0.016}, "volume_above_measured_percent": 0.8}, {"method": "HSE06+D3", "program": "our DFT code", "values": {"volume": 19.25, "a": 3.785, "c": 6.206}, "minus_measured": {"volume": -0.56, "a": -0.038, "c": -0.055}, "volume_above_measured_percent": -2.8, "vCPU_hours": 0.24, "longest_run": "Our DFT code, r²SCAN+rVV10 relaxation (4 atoms, 144 k-points, 4 steps): 47 s on 4 vCPUs (Intel Xeon)"}, {"method": "HSEsol", "program": "our DFT code", "values": {"volume": 19.32, "a": 3.791, "c": 6.209}, "minus_measured": {"volume": -0.49, "a": -0.032, "c": -0.052}, "volume_above_measured_percent": -2.5, "vCPU_hours": 0.25, "longest_run": "Our DFT code, HSEsol relaxation (4 atoms, 75 k-points, 4 steps): 37 s on 16 vCPUs (Intel Xeon)"}, {"method": "PBE0", "program": "our DFT code", "values": {"volume": 19.92, "a": 3.831, "c": 6.271}, "minus_measured": {"volume": 0.11, "a": 0.008, "c": 0.01}, "volume_above_measured_percent": 0.6, "vCPU_hours": 0.17, "longest_run": "Our DFT code, PBE0 relaxation (4 atoms, 75 k-points, 4 steps): 20 s on 16 vCPUs (Intel Xeon)"}, {"method": "r²SCAN0", "program": "our DFT code", "values": {"volume": 19.62, "a": 3.81, "c": 6.242}, "minus_measured": {"volume": -0.19, "a": -0.013, "c": -0.019}, "volume_above_measured_percent": -1.0, "vCPU_hours": 0.25, "longest_run": "Our DFT code, r²SCAN0 relaxation (4 atoms, 75 k-points, 3 steps): 41 s on 16 vCPUs (Intel Xeon)"}, {"method": "r²SCANh", "program": "our DFT code", "values": {"volume": 19.61, "a": 3.809, "c": 6.243}, "minus_measured": {"volume": -0.2, "a": -0.014, "c": -0.018}, "volume_above_measured_percent": -1.0, "vCPU_hours": 0.12, "longest_run": "Our DFT code, r²SCANh relaxation (4 atoms, 75 k-points, 3 steps): 12 s on 16 vCPUs (Intel Xeon)"}]}}